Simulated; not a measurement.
{"formula": "CaTe", "space_group": "Fm-3m", "property": "cell", "units": {"volume": "Å³ per atom", "a": "Å"}, "notes": ["The measured volume is a single paper's, mostly at room temperature, and other papers' can differ from it by 1 or 2%.", "A calculated cell leaves out zero-point and thermal expansion, unless its method names them.", "The starting structure is a measured one from the Crystallography Open Database, with 2 atoms in the primitive cell.", "A method without structure_from relaxed the crystal itself. Its time sums all of its runs on this crystal, with any search of magnetic orders. A method with structure_from starts from that ground state, whose runs its time leaves out, and so does one with relaxed_again_from, which then relaxes the crystal by its own method. Runs on elements and free atoms, which many crystals share, are mostly left out too. Machines differ, so like runs' times can differ severalfold. K-points are counted before symmetry."], "measured": [{"quantity": "volume", "value": 31.93, "conditions": "at an unlisted temperature", "source": "Wyckoff, Crystal Structures, volume 1, 1963; COD 9008608"}, {"quantity": "a", "value": 6.345, "conditions": "at an unlisted temperature", "source": "Wyckoff, Crystal Structures, volume 1, 1963; COD 9008608"}], "calculated": {"the local density approximation": [{"method": "LDA", "program": "our DFT code", "values": {"volume": 29.97, "a": 6.213}, "minus_measured": {"volume": -1.96, "a": -0.132}, "volume_above_measured_percent": -6.1, "vCPU_hours": 0.0067, "longest_run": "Our DFT code, LDA relaxation (2 atoms, 5×5×5 k-mesh, 4 steps): 2 s on 4 vCPUs (AMD EPYC)"}], "GGAs": [{"method": "AM05", "program": "VASP 6.6.1", "values": {"volume": 31.62, "a": 6.325}, "minus_measured": {"volume": -0.31, "a": -0.02}, "volume_above_measured_percent": -1.0}, {"method": "BLYP", "program": "our DFT code", "values": {"volume": 34.28, "a": 6.497}, "minus_measured": {"volume": 2.35, "a": 0.152}, "volume_above_measured_percent": 7.4, "vCPU_hours": 0.0089, "longest_run": "Our DFT code, BLYP relaxation (2 atoms, 5×5×5 k-mesh, 4 steps): 2 s on 4 vCPUs (AMD EPYC)"}, {"method": "PBE", "program": "VASP 6.6.1", "values": {"volume": 32.76, "a": 6.399}, "minus_measured": {"volume": 0.83, "a": 0.054}, "volume_above_measured_percent": 2.6}, {"method": "PBE", "program": "our DFT code", "values": {"volume": 32.72, "a": 6.397}, "minus_measured": {"volume": 0.79, "a": 0.052}, "volume_above_measured_percent": 2.5, "vCPU_hours": 0.0078, "longest_run": "Our DFT code, PBE single point (2 atoms, 5×5×5 k-mesh, spin-polarised): 1 s on 4 vCPUs (AMD EPYC)"}, {"method": "PBEsol", "program": "our DFT code", "values": {"volume": 31.19, "a": 6.296}, "minus_measured": {"volume": -0.74, "a": -0.049}, "volume_above_measured_percent": -2.3, "vCPU_hours": 0.0089, "longest_run": "Our DFT code, PBEsol relaxation (2 atoms, 5×5×5 k-mesh, 4 steps): 2 s on 4 vCPUs (AMD EPYC)"}, {"method": "PBEsol", "program": "VASP 6.6.1", "values": {"volume": 31.23, "a": 6.298}, "minus_measured": {"volume": -0.7, "a": -0.047}, "volume_above_measured_percent": -2.2}, {"method": "revPBE", "program": "our DFT code", "values": {"volume": 33.76, "a": 6.464}, "minus_measured": {"volume": 1.83, "a": 0.119}, "volume_above_measured_percent": 5.7, "vCPU_hours": 0.01, "longest_run": "Our DFT code, revPBE single point (2 atoms, 5×5×5 k-mesh, spin-polarised): 2 s on 4 vCPUs (AMD EPYC)"}, {"method": "RPBE", "program": "our DFT code", "values": {"volume": 34.12, "a": 6.487}, "minus_measured": {"volume": 2.19, "a": 0.142}, "volume_above_measured_percent": 6.9, "vCPU_hours": 0.0089, "longest_run": "Our DFT code, RPBE relaxation (2 atoms, 5×5×5 k-mesh, 4 steps): 2 s on 4 vCPUs (AMD EPYC)"}, {"method": "PBEsol, at 300 K with vibrations, on the crystal relaxed again in that", "program": "Our DFT code; the learned potential PET-OMAD; the learned potential PET-MAD; the learned potential PET-OMat", "relaxed_again_from": "r²SCAN+rVV10", "calculation": "quasi-harmonic phonons", "notes": ["Learned potentials only chose its wavevectors and screened its stability."], "values": {"volume": 31.66}, "details": {"volume": "and 31.19 without them"}, "minus_measured": {"volume": -0.27}, "vCPU_hours": 0.29, "longest_run": "Our DFT code, PBEsol single point (8 atoms, 96 k-points): 22 s on 4 vCPUs (Intel Xeon)"}], "GGAs with dispersion forces": [{"method": "BEEF-vdW", "program": "VASP 6.6.1", "values": {"volume": 33.6, "a": 6.454}, "minus_measured": {"volume": 1.67, "a": 0.109}, "volume_above_measured_percent": 5.2}, {"method": "optB86b-vdW", "program": "VASP 6.6.1", "values": {"volume": 31.77, "a": 6.334}, "minus_measured": {"volume": -0.16, "a": -0.011}, "volume_above_measured_percent": -0.5}, {"method": "optB88-vdW", "program": "VASP 6.6.1", "values": {"volume": 32.09, "a": 6.356}, "minus_measured": {"volume": 0.16, "a": 0.011}, "volume_above_measured_percent": 0.5}, {"method": "PBE+D3", "program": "our DFT code", "values": {"volume": 31.12, "a": 6.291}, "minus_measured": {"volume": -0.81, "a": -0.054}, "volume_above_measured_percent": -2.5, "vCPU_hours": 0.0089, "longest_run": "Our DFT code, PBE+D3 single point (2 atoms, 5×5×5 k-mesh, spin-polarised): 1 s on 4 vCPUs (AMD EPYC)"}, {"method": "rev-vdW-DF2", "program": "VASP 6.6.1", "values": {"volume": 31.83, "a": 6.339}, "minus_measured": {"volume": -0.1, "a": -0.006}, "volume_above_measured_percent": -0.3}, {"method": "revPBE+D3", "program": "our DFT code", "values": {"volume": 30.74, "a": 6.265}, "minus_measured": {"volume": -1.19, "a": -0.08}, "volume_above_measured_percent": -3.7, "vCPU_hours": 0.0078, "longest_run": "Our DFT code, revPBE+D3 relaxation (2 atoms, 5×5×5 k-mesh, 4 steps): 2 s on 4 vCPUs (AMD EPYC)"}, {"method": "rVV10", "program": "VASP 6.6.1", "values": {"volume": 32.81, "a": 6.403}, "minus_measured": {"volume": 0.88, "a": 0.058}, "volume_above_measured_percent": 2.8}, {"method": "vdW-DF-cx", "program": "VASP 6.6.1", "values": {"volume": 31.51, "a": 6.317}, "minus_measured": {"volume": -0.42, "a": -0.028}, "volume_above_measured_percent": -1.3}, {"method": "vdW-DF2", "program": "VASP 6.6.1", "values": {"volume": 34.5, "a": 6.511}, "minus_measured": {"volume": 2.57, "a": 0.166}, "volume_above_measured_percent": 8.0}, {"method": "vdW-DF3-opt2", "program": "VASP 6.6.1", "values": {"volume": 31.58, "a": 6.322}, "minus_measured": {"volume": -0.35, "a": -0.023}, "volume_above_measured_percent": -1.1}], "meta-GGAs": [{"method": "LAK", "program": "VASP 6.6.1", "values": {"volume": 33.6, "a": 6.454}, "minus_measured": {"volume": 1.67, "a": 0.109}, "volume_above_measured_percent": 5.2}, {"method": "MS2", "program": "VASP 6.6.1", "values": {"volume": 32.43, "a": 6.378}, "minus_measured": {"volume": 0.5, "a": 0.033}, "volume_above_measured_percent": 1.6}, {"method": "OFR2", "program": "VASP 6.6.1", "values": {"volume": 31.36, "a": 6.307}, "minus_measured": {"volume": -0.57, "a": -0.038}, "volume_above_measured_percent": -1.8}, {"method": "revTPSS", "program": "VASP 6.6.1", "values": {"volume": 32.41, "a": 6.376}, "minus_measured": {"volume": 0.48, "a": 0.031}, "volume_above_measured_percent": 1.5}, {"method": "r²SCAN", "program": "our DFT code", "values": {"volume": 32.48, "a": 6.381}, "minus_measured": {"volume": 0.55, "a": 0.036}, "volume_above_measured_percent": 1.7, "vCPU_hours": 0.014, "longest_run": "Our DFT code, r²SCAN single point (2 atoms, 5×5×5 k-mesh, spin-polarised): 3 s on 4 vCPUs (Intel Xeon)"}, {"method": "r²SCAN", "program": "VASP 6.6.1", "values": {"volume": 32.54, "a": 6.385}, "minus_measured": {"volume": 0.61, "a": 0.04}, "volume_above_measured_percent": 1.9}, {"method": "r²SCAN", "program": "ABINIT 10.8.3", "values": {"volume": 32.58, "a": 6.387}, "minus_measured": {"volume": 0.65, "a": 0.042}, "volume_above_measured_percent": 2.0}, {"method": "r²SCAN+D3", "program": "our DFT code", "values": {"volume": 31.8, "a": 6.336}, "minus_measured": {"volume": -0.13, "a": -0.009}, "volume_above_measured_percent": -0.4, "vCPU_hours": 0.014, "longest_run": "Our DFT code, r²SCAN+D3 single point (2 atoms, 5×5×5 k-mesh, spin-polarised): 3 s on 4 vCPUs (AMD EPYC)"}, {"method": "r²SCAN+D4", "program": "our DFT code", "values": {"volume": 32.07, "a": 6.354}, "minus_measured": {"volume": 0.14, "a": 0.009}, "volume_above_measured_percent": 0.4, "vCPU_hours": 0.012, "longest_run": "Our DFT code, r²SCAN+D4 relaxation (2 atoms, 5×5×5 k-mesh, 4 steps): 3 s on 4 vCPUs (AMD EPYC)"}, {"method": "r²SCAN+rVV10", "program": "our DFT code", "values": {"volume": 31.98, "a": 6.348}, "minus_measured": {"volume": 0.05, "a": 0.003}, "volume_above_measured_percent": 0.2, "vCPU_hours": 0.024, "longest_run": "Our DFT code, r²SCAN+rVV10 single point (2 atoms, 5×5×5 k-mesh, spin-polarised): 5 s on 4 vCPUs (AMD EPYC)"}, {"method": "r²SCAN-L", "program": "VASP 6.6.1", "values": {"volume": 32.12, "a": 6.357}, "minus_measured": {"volume": 0.19, "a": 0.012}, "volume_above_measured_percent": 0.6}, {"method": "SCAN", "program": "VASP 6.6.1", "values": {"volume": 32.42, "a": 6.377}, "minus_measured": {"volume": 0.49, "a": 0.032}, "volume_above_measured_percent": 1.5}, {"method": "r²SCAN+rVV10, at 300 K with vibrations", "program": "Our DFT code; the learned potential PET-OMAD; the learned potential PET-MAD; the learned potential PET-OMat", "structure_from": "r²SCAN+rVV10", "calculation": "quasi-harmonic phonons", "notes": ["Learned potentials only chose its wavevectors and screened its stability."], "values": {"volume": 32.43}, "details": {"volume": "and 31.98 without them"}, "minus_measured": {"volume": 0.5}, "vCPU_hours": 1.6, "longest_run": "Our DFT code, r²SCAN+rVV10 single point (8 atoms, 96 k-points): 2.4 min on 4 vCPUs (Intel Xeon)"}], "hybrid functionals": [{"method": "B3LYP", "program": "our DFT code", "values": {"volume": 33.76, "a": 6.464}, "minus_measured": {"volume": 1.83, "a": 0.119}, "volume_above_measured_percent": 5.7, "vCPU_hours": 0.069, "longest_run": "Our DFT code, B3LYP relaxation (2 atoms, 4×4×4 k-mesh, 4 steps): 7 s on 16 vCPUs (AMD EPYC)"}, {"method": "HSE06", "program": "our DFT code", "values": {"volume": 32.48, "a": 6.381}, "minus_measured": {"volume": 0.55, "a": 0.036}, "volume_above_measured_percent": 1.7, "vCPU_hours": 0.078, "longest_run": "Our DFT code, HSE06 relaxation (2 atoms, 4×4×4 k-mesh, 2 steps): 6 s on 16 vCPUs (AMD EPYC)"}, {"method": "HSE06", "program": "VASP 6.6.1", "values": {"volume": 32.43, "a": 6.378}, "minus_measured": {"volume": 0.5, "a": 0.033}, "volume_above_measured_percent": 1.6}, {"method": "HSE06+D3", "program": "our DFT code", "values": {"volume": 30.49, "a": 6.248}, "minus_measured": {"volume": -1.44, "a": -0.097}, "volume_above_measured_percent": -4.5, "vCPU_hours": 0.086, "longest_run": "Our DFT code, HSE06+D3 relaxation (2 atoms, 5×5×5 k-mesh, 4 steps): 11 s on 16 vCPUs (AMD EPYC)"}, {"method": "HSEsol", "program": "our DFT code", "values": {"volume": 31.54, "a": 6.319}, "minus_measured": {"volume": -0.39, "a": -0.026}, "volume_above_measured_percent": -1.2, "vCPU_hours": 0.068, "longest_run": "Our DFT code, HSEsol relaxation (2 atoms, 4×4×4 k-mesh, 4 steps): 9 s on 16 vCPUs (AMD EPYC)"}, {"method": "PBE0", "program": "our DFT code", "values": {"volume": 32.48, "a": 6.381}, "minus_measured": {"volume": 0.55, "a": 0.036}, "volume_above_measured_percent": 1.7, "vCPU_hours": 0.063, "longest_run": "Our DFT code, PBE0 relaxation (2 atoms, 4×4×4 k-mesh, 2 steps): 7 s on 16 vCPUs (AMD EPYC)"}, {"method": "r²SCAN0", "program": "our DFT code", "values": {"volume": 32.48, "a": 6.381}, "minus_measured": {"volume": 0.55, "a": 0.036}, "volume_above_measured_percent": 1.7, "vCPU_hours": 0.05, "longest_run": "Our DFT code, r²SCAN0 relaxation (2 atoms, 4×4×4 k-mesh, 2 steps): 4 s on 16 vCPUs (AMD EPYC)"}, {"method": "r²SCANh", "program": "our DFT code", "values": {"volume": 32.48, "a": 6.381}, "minus_measured": {"volume": 0.55, "a": 0.036}, "volume_above_measured_percent": 1.7, "vCPU_hours": 0.046, "longest_run": "Our DFT code, r²SCANh relaxation (2 atoms, 4×4×4 k-mesh, 2 steps): 4 s on 16 vCPUs (AMD EPYC)"}], "quantum Monte Carlo and coupled clusters": [{"method": "AFQMC", "program": "Our DFT code; VASP 6.6.1", "structure_from": "r²SCAN+rVV10", "calculation": "AFQMC on the volume", "qualified_as": {"volume": "in a supercell of 8 atoms, carried to the infinite crystal by the RPA"}, "uncertainty_of_the_calculation": {"volume": 0.35}, "notes": ["Our DFT code calculated the energy by auxiliary-field quantum Monte Carlo (AFQMC) at 28.94, 31.98 and 35.34 Å³ per atom, in a supercell of 8 atoms at one k-point, with a basis made from PBEsol's orbitals. VASP carried it to the infinite crystal by the random-phase approximation (RPA) on Hartree–Fock orbitals."], "values": {"volume": 32.37}, "minus_measured": {"volume": 0.44}}]}}